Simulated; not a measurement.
{"formula": "Co3S4", "space_group": "Fd-3m", "property": "formation and cohesive energy", "units": {"formation energy": "eV per atom", "cohesive energy": "eV per atom"}, "notes": ["A measured enthalpy of formation is usually for about 298 K, and from the elements in their standard states. It includes zero-point motion and the heat that the compound and its elements take up from 0 K, which a calculated formation energy leaves out.", "The measured volume is a single paper's, mostly at room temperature, and other papers' can differ from it by 1 or 2%.", "The starting structure is a measured one from the Crystallography Open Database, with 14 atoms in the primitive cell.", "Each ground state has the lowest of a few collinear magnetic orders, which needn't be the real crystal's.", "A method without structure_from relaxed the crystal itself. Its time sums all of its runs on this crystal, with any search of magnetic orders. A method with structure_from starts from that ground state, whose runs its time leaves out, and so does one with relaxed_again_from, which then relaxes the crystal by its own method. Runs on elements and free atoms, which many crystals share, are mostly left out too. Machines differ, so like runs' times can differ severalfold. K-points are counted before symmetry."], "notes_on_several_methods": [{"methods": ["BLYP", "PBE in VASP 6.6.1", "revPBE", "RPBE", "BEEF-vdW", "optB88-vdW", "rVV10", "revTPSS"], "note": "The ground state's runs didn't search the filling of the open d or f shell, so a state of lower energy, perhaps with a gap, may have been missed."}], "measured": [{"quantity": "enthalpy of formation", "value": -0.53, "conditions": "at 298 K, taken here to be of the form with space group Fd-3m", "source": "quoted by Stevanović et al., Physical Review B, 2012"}, {"quantity": "cohesive energy", "value": 4.07, "conditions": "as an enthalpy, which we made from the first enthalpy of formation above and the elements' measured enthalpies of atomisation at 298 K", "source": "for the elements, McBride et al., NASA Glenn Coefficients for Calculating Thermodynamic Properties of Individual Species, 2002; Cox et al., CODATA Key Values for Thermodynamics, 1989", "remark": "Vibrations, and the free atoms' spin–orbit coupling, usually put such a value below the cohesive energy that is calculated without them, most of all with light or with heavy elements."}], "calculated": {"learned potentials": [{"method": "MACE-MPA-0 (a learned potential that was trained on PBE), at its own relaxed structure and not DFT's", "program": "UPET 0.3.1; MACE 0.3.16; ASE 3.30", "values": {"formation energy": -0.434}, "minus_measured": {"formation energy": 0.096}, "vCPU_hours": 0.41, "longest_run": "The learned potentials MACE-MPA-0, PET-MAD, PET-OMat and PET-OMATPES, relaxation in each (32 atoms): 1.9 min on 4 vCPUs (AMD EPYC)", "time_is_shared_with": ["PET-OMATPES", "PET-OMat"]}, {"method": "PET-OMat (a learned potential that was trained on PBE), at its own relaxed structure and not DFT's", "program": "UPET 0.3.1; MACE 0.3.16; ASE 3.30", "values": {"formation energy": -0.43}, "minus_measured": {"formation energy": 0.1}, "vCPU_hours": 0.41, "longest_run": "The learned potentials MACE-MPA-0, PET-MAD, PET-OMat and PET-OMATPES, relaxation in each (32 atoms): 1.9 min on 4 vCPUs (AMD EPYC)", "time_is_shared_with": ["PET-OMATPES", "MACE-MPA-0"]}, {"method": "PET-OMATPES (a learned potential that was trained on r²SCAN), at its own relaxed structure and not DFT's", "program": "UPET 0.3.1; MACE 0.3.16; ASE 3.30", "notes": ["In our tests against r²SCAN, PET-OMATPES's formation energies were typically 0.1 eV too low for each Co (with a scatter of 0.1)."], "values": {"formation energy": -0.512}, "minus_measured": {"formation energy": 0.018}, "vCPU_hours": 0.41, "longest_run": "The learned potentials MACE-MPA-0, PET-MAD, PET-OMat and PET-OMATPES, relaxation in each (32 atoms): 1.9 min on 4 vCPUs (AMD EPYC)", "time_is_shared_with": ["PET-OMat", "MACE-MPA-0"]}], "the local density approximation": [{"method": "LDA", "program": "our DFT code", "notes": ["Its PAW files were made for PBE, and in tests two programs' LDA formation energies typically differed by 0.01 eV per atom, and by 0.02 in oxides."], "values": {"formation energy": -0.654}, "minus_measured": {"formation energy": -0.124}, "volume_above_measured_percent": -10.3, "magnetic_order": "none", "vCPU_hours": 0.45, "longest_run": "Our DFT code, LDA single point (28 atoms, 108 k-points, spin-polarised, light settings): 74 s on 4 vCPUs (Intel Xeon)"}], "GGAs": [{"method": "BLYP", "program": "our DFT code", "values": {"formation energy": -0.413}, "minus_measured": {"formation energy": 0.117}, "volume_above_measured_percent": 6.2, "magnetic_order": "antiferromagnetic", "vCPU_hours": 1.1, "longest_run": "Our DFT code, BLYP relaxation (14 atoms, 6×6×6 k-mesh, spin-polarised, 5 steps): 35 s on 16 vCPUs (Intel Xeon)"}, {"method": "PBE", "program": "VASP 6.6.1", "values": {"formation energy": -0.441}, "minus_measured": {"formation energy": 0.089}, "volume_above_measured_percent": -3.3, "magnetic_order": "antiferromagnetic, undecided"}, {"method": "PBE", "program": "our DFT code", "values": {"formation energy": -0.45}, "minus_measured": {"formation energy": 0.08}, "volume_above_measured_percent": -3.4, "magnetic_order": "none", "vCPU_hours": 0.8, "longest_run": "Our DFT code, PBE single point (14 atoms, 432 k-points, spin-polarised): 35 s on 4 vCPUs (Intel Xeon)"}, {"method": "PBEsol", "program": "our DFT code", "values": {"formation energy": -0.569}, "minus_measured": {"formation energy": -0.039}, "volume_above_measured_percent": -7.9, "magnetic_order": "none", "vCPU_hours": 0.5, "longest_run": "Our DFT code, PBEsol single point (28 atoms, 108 k-points, spin-polarised, light settings): 45 s on 4 vCPUs (AMD EPYC)"}, {"method": "PBEsol", "program": "VASP 6.6.1", "values": {"formation energy": -0.559}, "minus_measured": {"formation energy": -0.029}, "volume_above_measured_percent": -7.8, "magnetic_order": "none"}, {"method": "revPBE", "program": "our DFT code", "values": {"formation energy": -0.348}, "minus_measured": {"formation energy": 0.182}, "volume_above_measured_percent": 0.1, "magnetic_order": "antiferromagnetic", "vCPU_hours": 0.83, "longest_run": "Our DFT code, revPBE relaxation (28 atoms, 96 k-points, spin-polarised, 6 steps): 32 s on 16 vCPUs (AMD EPYC)"}, {"method": "RPBE", "program": "our DFT code", "values": {"formation energy": -0.328}, "minus_measured": {"formation energy": 0.202}, "volume_above_measured_percent": 1.7, "magnetic_order": "antiferromagnetic", "vCPU_hours": 1.1, "longest_run": "Our DFT code, RPBE relaxation (14 atoms, 6×6×6 k-mesh, spin-polarised, 8 steps): 49 s on 16 vCPUs (Intel Xeon)"}], "GGAs with dispersion forces": [{"method": "BEEF-vdW", "program": "VASP 6.6.1", "values": {"formation energy": -0.385}, "minus_measured": {"formation energy": 0.145}, "volume_above_measured_percent": 1.9, "magnetic_order": "antiferromagnetic"}, {"method": "optB86b-vdW", "program": "VASP 6.6.1", "values": {"formation energy": -0.532}, "minus_measured": {"formation energy": -0.002}, "volume_above_measured_percent": -4.9, "magnetic_order": "none"}, {"method": "optB88-vdW", "program": "VASP 6.6.1", "values": {"formation energy": -0.537}, "minus_measured": {"formation energy": -0.007}, "volume_above_measured_percent": -1.9, "magnetic_order": "antiferromagnetic, undecided"}, {"method": "PBE+D3", "program": "our DFT code", "caution": "Some of these results are doubtful; see the notes after them.", "values": {"formation energy": -0.553}, "minus_measured": {"formation energy": -0.023}, "volume_above_measured_percent": -6.5, "magnetic_order": "none", "vCPU_hours": 0.61, "longest_run": "Our DFT code, PBE+D3 single point (28 atoms, 108 k-points, spin-polarised, light settings): 45 s on 4 vCPUs (AMD EPYC)", "notes_on_the_results": {"notes": ["D3's coefficients change steeply with this crystal's size, which may have given it a false cell, energy, modulus or magnetic order."]}}, {"method": "rev-vdW-DF2", "program": "VASP 6.6.1", "values": {"formation energy": -0.54}, "minus_measured": {"formation energy": -0.01}, "volume_above_measured_percent": -4.6, "magnetic_order": "none"}, {"method": "rVV10", "program": "VASP 6.6.1", "values": {"formation energy": -0.478}, "minus_measured": {"formation energy": 0.052}, "volume_above_measured_percent": 0.8, "magnetic_order": "antiferromagnetic"}, {"method": "vdW-DF-cx", "program": "VASP 6.6.1", "values": {"formation energy": -0.548}, "minus_measured": {"formation energy": -0.018}, "volume_above_measured_percent": -6.5, "magnetic_order": "none"}, {"method": "vdW-DF2", "program": "VASP 6.6.1", "values": {"formation energy": -0.491}, "minus_measured": {"formation energy": 0.039}, "volume_above_measured_percent": 11.0, "magnetic_order": "antiferromagnetic, undecided"}, {"method": "vdW-DF3-opt2", "program": "VASP 6.6.1", "values": {"formation energy": -0.555}, "minus_measured": {"formation energy": -0.025}, "volume_above_measured_percent": -5.0, "magnetic_order": "none"}, {"method": "BEEF-vdW, with its ensemble's spread", "program": "VASP 6.6.1", "relaxed_again_from": "r²SCAN", "magnetic_order_of_its_ground_state": "antiferromagnetic", "uncertainty_of_the_calculation": {"formation energy": 0.12}, "values": {"formation energy": -0.385}, "minus_measured": {"formation energy": 0.145}}], "meta-GGAs": [{"method": "LAK", "program": "VASP 6.6.1", "values": {"formation energy": -0.529}, "minus_measured": {"formation energy": 0.001}, "volume_above_measured_percent": 9.2, "magnetic_order": "antiferromagnetic"}, {"method": "MS2", "program": "VASP 6.6.1", "values": {"formation energy": -0.602}, "minus_measured": {"formation energy": -0.072}, "volume_above_measured_percent": 3.9, "magnetic_order": "antiferromagnetic", "notes_on_the_results": {"notes": ["Its formation energy is from ferromagnetic fcc Co (space group Fm-3m, not its usual form) and orthorhombic S₈ (space group Fddd)."]}}, {"method": "OFR2", "program": "VASP 6.6.1", "notes": ["In our tests this functional took one or more elements, which it isn't run on, to energies that seem too low by over 0.1 eV per atom. A compound could do the same."], "values": {"formation energy": -0.547}, "minus_measured": {"formation energy": -0.017}, "volume_above_measured_percent": -2.5, "magnetic_order": "antiferromagnetic"}, {"method": "revTPSS", "program": "VASP 6.6.1", "notes": ["In our tests this functional took one or more elements, which it isn't run on, to energies that seem too low by over 0.1 eV per atom. A compound could do the same."], "values": {"formation energy": -0.39}, "minus_measured": {"formation energy": 0.14}, "volume_above_measured_percent": -2.5, "magnetic_order": "antiferromagnetic"}, {"method": "r²SCAN", "program": "our DFT code", "values": {"formation energy": -0.541, "cohesive energy": 4.25}, "minus_measured": {"formation energy": -0.011, "cohesive energy": 0.18}, "volume_above_measured_percent": 1.5, "magnetic_order": "antiferromagnetic", "vCPU_hours": 0.97, "longest_run": "Our DFT code, r²SCAN single point (28 atoms, 108 k-points, spin-polarised, light settings): 34 s on 16 vCPUs (AMD EPYC)", "notes_on_the_results": {"notes": ["Its formation energy is from ferromagnetic fcc Co (space group Fm-3m, lower in r²SCAN than its usual form) and orthorhombic S₈ (space group Fddd)."]}}, {"method": "r²SCAN", "program": "VASP 6.6.1", "values": {"formation energy": -0.544, "cohesive energy": 4.23}, "minus_measured": {"formation energy": -0.014, "cohesive energy": 0.16}, "volume_above_measured_percent": 1.6, "magnetic_order": "antiferromagnetic", "notes_on_the_results": {"notes": ["Its formation energy is from ferromagnetic fcc Co (space group Fm-3m, lower in r²SCAN than its usual form) and orthorhombic S₈ (space group Fddd)."]}}, {"method": "r²SCAN+D3", "program": "our DFT code", "values": {"formation energy": -0.57}, "minus_measured": {"formation energy": -0.04}, "volume_above_measured_percent": -0.3, "magnetic_order": "antiferromagnetic", "vCPU_hours": 0.8, "longest_run": "Our DFT code, r²SCAN+D3 single point (28 atoms, 108 k-points, spin-polarised, light settings): 26 s on 16 vCPUs (AMD EPYC)"}, {"method": "r²SCAN+D4", "program": "our DFT code", "values": {"formation energy": -0.567}, "minus_measured": {"formation energy": -0.037}, "volume_above_measured_percent": 0.2, "magnetic_order": "antiferromagnetic", "vCPU_hours": 0.75, "longest_run": "Our DFT code, r²SCAN+D4 single point with band energies (14 atoms, 6×6×6 k-mesh, bands at 15 k-points, spin-polarised): 28 s on 4 vCPUs (Intel Xeon)"}, {"method": "r²SCAN+rVV10", "program": "our DFT code", "values": {"formation energy": -0.559, "cohesive energy": 4.46}, "minus_measured": {"formation energy": -0.029, "cohesive energy": 0.39}, "volume_above_measured_percent": 0.2, "magnetic_order": "antiferromagnetic", "vCPU_hours": 0.76, "longest_run": "Our DFT code, r²SCAN+rVV10 single point (28 atoms, 108 k-points, spin-polarised, light settings): 27 s on 16 vCPUs (AMD EPYC)", "notes_on_the_results": {"notes": ["Its formation energy is from ferromagnetic fcc Co (space group Fm-3m, lower in r²SCAN+rVV10 than its usual form) and orthorhombic S₈ (space group Fddd)."]}}, {"method": "r²SCAN-L", "program": "VASP 6.6.1", "notes": ["In our tests this functional took one or more elements, which it isn't run on, to energies that seem too low by over 0.1 eV per atom. A compound could do the same."], "values": {"formation energy": -0.547}, "minus_measured": {"formation energy": -0.017}, "volume_above_measured_percent": 2.1, "magnetic_order": "antiferromagnetic", "notes_on_the_results": {"notes": ["Its formation energy is from ferromagnetic fcc Co (space group Fm-3m, not its usual form) and orthorhombic S₈ (space group Fddd)."]}}], "hybrid functionals": [{"method": "B3LYP", "program": "our DFT code", "values": {"formation energy": -0.612}, "minus_measured": {"formation energy": -0.082}, "volume_above_measured_percent": 9.8, "magnetic_order": "antiferromagnetic", "vCPU_hours": 5.2, "longest_run": "Our DFT code, B3LYP single point (14 atoms, 4×4×4 k-mesh, spin-polarised): 2.7 min on 16 vCPUs (AMD EPYC)"}, {"method": "HSE06", "program": "our DFT code", "values": {"formation energy": -0.625}, "minus_measured": {"formation energy": -0.095}, "volume_above_measured_percent": 5.0, "magnetic_order": "antiferromagnetic", "vCPU_hours": 3.5, "longest_run": "Our DFT code, HSE06 relaxation (14 atoms, 4×4×4 k-mesh, spin-polarised, 5 steps): 89 s on 16 vCPUs (AMD EPYC)"}, {"method": "HSE06+D3", "program": "our DFT code", "values": {"formation energy": -0.687}, "minus_measured": {"formation energy": -0.157}, "volume_above_measured_percent": 1.2, "magnetic_order": "antiferromagnetic", "vCPU_hours": 4.1, "longest_run": "Our DFT code, HSE06+D3 relaxation (14 atoms, 4×4×4 k-mesh, spin-polarised, 4 steps): 1.9 min on 16 vCPUs (Intel Xeon)"}, {"method": "HSEsol", "program": "our DFT code", "values": {"formation energy": -0.667}, "minus_measured": {"formation energy": -0.137}, "volume_above_measured_percent": 1.2, "magnetic_order": "antiferromagnetic", "vCPU_hours": 4.0, "longest_run": "Our DFT code, HSEsol relaxation (14 atoms, 4×4×4 k-mesh, spin-polarised, 4 steps): 4.3 min on 16 vCPUs (Intel Xeon)"}, {"method": "PBE0", "program": "our DFT code", "values": {"formation energy": -0.635}, "minus_measured": {"formation energy": -0.105}, "volume_above_measured_percent": 4.9, "magnetic_order": "antiferromagnetic", "vCPU_hours": 4.6, "longest_run": "Our DFT code, PBE0 relaxation (14 atoms, 4×4×4 k-mesh, spin-polarised, 5 steps): 3.1 min on 16 vCPUs (Intel Xeon)"}, {"method": "r²SCAN0", "program": "our DFT code", "values": {"formation energy": -0.706}, "minus_measured": {"formation energy": -0.176}, "volume_above_measured_percent": 5.5, "magnetic_order": "antiferromagnetic", "vCPU_hours": 5.3, "longest_run": "Our DFT code, r²SCAN0 relaxation (14 atoms, 4×4×4 k-mesh, spin-polarised, 5 steps): 5.4 min on 16 vCPUs (AMD EPYC)", "notes_on_the_results": {"notes": ["Its formation energy is from hcp Co (space group P6_3/mmc, antiferromagnetic in the lowest state that our search found in r²SCAN0, unlike the real metal) and orthorhombic S₈ (space group Fddd)."]}}, {"method": "r²SCANh", "program": "our DFT code", "values": {"formation energy": -0.598}, "minus_measured": {"formation energy": -0.068}, "volume_above_measured_percent": 3.7, "magnetic_order": "antiferromagnetic", "vCPU_hours": 4.1, "longest_run": "Our DFT code, r²SCANh single point (14 atoms, 4×4×4 k-mesh, spin-polarised): 95 s on 16 vCPUs (AMD EPYC)"}], "the RPA": [{"method": "RPA", "program": "VASP 6.6.1", "structure_from": "r²SCAN", "magnetic_order_of_its_ground_state": "antiferromagnetic", "qualified_as": {"formation energy": "from ferromagnetic hcp Co"}, "uncertainty_of_the_calculation": {"formation energy": 0.04, "cohesive energy": 0.27}, "notes": ["In our tests on six magnetic compounds with O, S or F and no f element, VASP's RPA missed the measured formation enthalpies by 0.05 eV per atom on average (r²SCAN by 0.08), and bound NiO 0.12 too weakly.", "The RPA's orbitals, r²SCAN's and not PBEsol's, were chosen here partly because they matched measured energies and volumes slightly better, in tests that may have included this crystal."], "values": {"formation energy": -0.47, "cohesive energy": 3.85}, "minus_measured": {"formation energy": 0.06, "cohesive energy": -0.22}}]}, "without_a_value": [{"methods": ["SCAN in VASP"], "why": "Our set-up doesn't run it."}, {"methods": ["AM05 in VASP"], "why": "It ran, and gave no value of this that we count. Its report says: Elemental S couldn't be calculated in AM05, so there is no formation energy."}, {"methods": ["r²SCAN in ABINIT"], "why": "It gave no result. The electrons did not reach self-consistency."}, {"methods": ["PBE+U in our DFT code"], "why": "It ran, and gave no value of this that we count."}, {"methods": ["AFQMC on cohesion, on r²SCAN in our DFT code"], "why": "Our set-up doesn't run it: As it's set up here, AFQMC walks closed shells at one k-point, so it takes only an insulator without moments, and this crystal isn't one."}, {"methods": ["diffusion Monte Carlo on cohesion, on r²SCAN in our DFT code"], "why": "Our set-up doesn't run it: As it's set up here, diffusion Monte Carlo takes only an insulator without moments, and this crystal isn't one."}]}